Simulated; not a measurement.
{"formula": "InP", "space_group": "F-43m", "property": "heat capacity and entropy", "units": {"heat capacity": "J/(K·mol of atoms)", "standard entropy": "J/(K·mol of atoms)"}, "notes": ["A measured heat capacity is at constant pressure, and so tends to lie above one at constant volume. It also includes any share of the spins and of the conduction electrons.", "A measured entropy includes any share of the spins and of the conduction electrons, and what expansion adds, which a value at a fixed volume leaves out.", "The starting structure is a measured one from the Crystallography Open Database, with 2 atoms in the primitive cell.", "A method without structure_from relaxed the crystal itself. Its time sums all of its runs on this crystal, with any search of magnetic orders. A method with structure_from starts from that ground state, whose runs its time leaves out, and so does one with relaxed_again_from, which then relaxes the crystal by its own method. Runs on elements and free atoms, which many crystals share, are mostly left out too. Machines differ, so like runs' times can differ severalfold. K-points are counted before symmetry."], "measured": [{"quantity": "heat capacity", "value": 22.75, "conditions": "at 300 K", "source": "quoted by Nath et al., arXiv:1603.06924, 2016"}, {"quantity": "standard entropy", "value": 31.05, "conditions": "at 298 K, by adiabatic calorimetry", "source": "Yamaguchi et al., Journal of the Japan Institute of Metals and Materials, 1996"}], "calculated": {"learned potentials": [{"method": "PET-MAD", "program": "the learned potential PET-MAD", "relaxed_again_from": "r²SCAN+rVV10", "calculation": "harmonic phonons in a learned potential", "qualified_as": {"heat capacity": "harmonic, at constant volume, on a structure that the potential relaxed and DFT didn't, at 298 K", "standard entropy": "harmonic, on a structure that the potential relaxed and DFT didn't, at 298 K"}, "values": {"heat capacity": 22.6, "standard entropy": 32.1}, "minus_measured": {"heat capacity": -0.1, "standard entropy": 1.1}, "vCPU_hours": 0.031, "longest_run": "phonopy, phonon spectrum and thermal properties from given force constants (2 atoms): 2 s on 4 vCPUs (AMD EPYC)"}, {"method": "PET-MAD, quasi-harmonic to first order, at constant pressure, on a structure that the potential relaxed and DFT didn't, at 300 K", "program": "the learned potential PET-MAD", "relaxed_again_from": "r²SCAN+rVV10", "calculation": "quasi-harmonic phonons in a learned potential", "values": {"heat capacity": 22.7}, "minus_measured": {"heat capacity": -0.1}, "vCPU_hours": 0.054, "longest_run": "The learned potential PET-MAD, relaxation, and quasi-harmonic phonons in supercells (2-atom unit cell): 35 s on 4 vCPUs (AMD EPYC)"}, {"method": "PET-OMAD", "program": "the learned potential PET-OMAD", "relaxed_again_from": "r²SCAN+rVV10", "calculation": "harmonic phonons in a learned potential", "qualified_as": {"heat capacity": "harmonic, at constant volume, on a structure that the potential relaxed and DFT didn't, at 298 K", "standard entropy": "harmonic, on a structure that the potential relaxed and DFT didn't, at 298 K"}, "values": {"heat capacity": 22.6, "standard entropy": 32.2}, "minus_measured": {"heat capacity": -0.1, "standard entropy": 1.2}, "vCPU_hours": 0.028, "longest_run": "phonopy, phonon spectrum and thermal properties from given force constants (2 atoms): 1 s on 4 vCPUs (AMD EPYC)"}, {"method": "PET-OMAD, quasi-harmonic to first order, at constant pressure, on a structure that the potential relaxed and DFT didn't, at 300 K", "program": "the learned potential PET-OMAD", "relaxed_again_from": "r²SCAN+rVV10", "calculation": "quasi-harmonic phonons in a learned potential", "values": {"heat capacity": 22.6}, "minus_measured": {"heat capacity": -0.1}, "vCPU_hours": 0.041, "longest_run": "The learned potential PET-OMAD, relaxation, and quasi-harmonic phonons in supercells (2-atom unit cell): 27 s on 4 vCPUs (AMD EPYC)"}, {"method": "PET-OMat", "program": "the learned potential PET-OMat", "relaxed_again_from": "r²SCAN+rVV10", "calculation": "harmonic phonons in a learned potential", "qualified_as": {"heat capacity": "harmonic, at constant volume, on a structure that the potential relaxed and DFT didn't, at 298 K", "standard entropy": "harmonic, on a structure that the potential relaxed and DFT didn't, at 298 K"}, "values": {"heat capacity": 22.8, "standard entropy": 32.9}, "minus_measured": {"heat capacity": 0.1, "standard entropy": 1.8}, "vCPU_hours": 0.028, "longest_run": "phonopy, phonon spectrum and thermal properties from given force constants (2 atoms): 1 s on 4 vCPUs (AMD EPYC)"}, {"method": "PET-OMat, quasi-harmonic to first order, at constant pressure, on a structure that the potential relaxed and DFT didn't, at 300 K", "program": "the learned potential PET-OMat", "relaxed_again_from": "r²SCAN+rVV10", "calculation": "quasi-harmonic phonons in a learned potential", "values": {"heat capacity": 22.8}, "minus_measured": {"heat capacity": 0.1}, "vCPU_hours": 0.041, "longest_run": "The learned potential PET-OMat, relaxation, and quasi-harmonic phonons in supercells (2-atom unit cell): 25 s on 4 vCPUs (AMD EPYC)"}], "GGAs": [{"method": "PBEsol", "program": "dft", "relaxed_again_from": "r²SCAN+rVV10", "calculation": "harmonic phonons", "qualified_as": {"heat capacity": "harmonic, at constant volume, at 298 K, on the crystal relaxed again in that", "standard entropy": "harmonic, at 298 K, on the crystal relaxed again in that"}, "values": {"heat capacity": 22.6, "standard entropy": 32.3}, "minus_measured": {"heat capacity": -0.1, "standard entropy": 1.2}, "vCPU_hours": 1.1, "longest_run": "PBEsol single point (8 atoms, 256 k-points): 29 s on 4 vCPUs (Intel Xeon)"}, {"method": "PBEsol, quasi-harmonic to first order, at constant pressure, with the electrons' part, if any, at 300 K, on the crystal relaxed again in that", "program": "The DFT code; the learned potential PET-OMAD; the learned potential PET-MAD; the learned potential PET-OMat", "relaxed_again_from": "r²SCAN+rVV10", "calculation": "quasi-harmonic phonons", "notes": ["Learned potentials only chose its wavevectors and screened its stability."], "values": {"heat capacity": 22.7}, "minus_measured": {"heat capacity": -0.1}, "vCPU_hours": 2.1, "longest_run": "PBEsol single point (12 atoms, 200 k-points, 538 eV cutoff): 24 s on 16 vCPUs (Intel Xeon)"}], "meta-GGAs": [{"method": "r²SCAN+rVV10", "program": "dft", "structure_from": "r²SCAN+rVV10", "calculation": "harmonic phonons", "qualified_as": {"heat capacity": "harmonic, at constant volume, at 298 K", "standard entropy": "harmonic, at 298 K"}, "values": {"heat capacity": 22.5, "standard entropy": 31.7}, "minus_measured": {"heat capacity": -0.2, "standard entropy": 0.6}, "vCPU_hours": 4.2, "longest_run": "r²SCAN+rVV10 single point (16 atoms, 64 k-points): 1.9 min on 16 vCPUs (Intel Xeon)"}, {"method": "r²SCAN+rVV10, quasi-harmonic to first order, at constant pressure, with the electrons' part, if any, at 300 K", "program": "The DFT code; the learned potential PET-OMAD; the learned potential PET-MAD; the learned potential PET-OMat", "structure_from": "r²SCAN+rVV10", "calculation": "quasi-harmonic phonons", "notes": ["Learned potentials only chose its wavevectors and screened its stability."], "values": {"heat capacity": 22.6}, "minus_measured": {"heat capacity": -0.1}, "vCPU_hours": 7.9, "longest_run": "r²SCAN+rVV10 single point (12 atoms, 96 k-points): 2.1 min on 16 vCPUs (Intel Xeon)"}]}}